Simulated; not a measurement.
{"formula": "Mg3Bi2", "space_group": "P-3m1", "property": "stiffness", "units": {"bulk modulus": "GPa", "isotropic shear modulus": "GPa", "isotropic Young's modulus": "GPa"}, "notes": ["Crystals usually soften as they warm, so a modulus that is measured at room temperature tends to lie below the true one at 0 K.", "The starting structure is a calculated one from the Materials Project, with 5 atoms in the primitive cell.", "A method without structure_from relaxed the crystal itself. Its time sums all of its runs on this crystal, with any search of magnetic orders. A method with structure_from starts from that ground state, whose runs its time leaves out, and so does one with relaxed_again_from, which then relaxes the crystal by its own method. Runs on elements and free atoms, which many crystals share, are mostly left out too. Machines differ, so like runs' times can differ severalfold. K-points are counted before symmetry."], "notes_on_several_methods": [{"methods": ["HSE06", "HSE06+D3", "HSEsol", "PBE0", "r²SCAN0", "r²SCANh"], "note": "Those differ slightly, which adds to the error of any difference between the runs, and can by itself fail a check."}], "measured": [{"quantity": "bulk modulus", "value": 37, "conditions": "at room temperature, by high-pressure x-ray diffraction, on a powder", "source": "Peng, thesis, 2021"}, {"quantity": "isotropic shear modulus", "value": 13.4, "source": "quoted by Agne et al., Materials Today Physics, 2018"}, {"quantity": "isotropic Young's modulus", "value": 36, "conditions": "by resonant ultrasound spectroscopy", "source": "quoted by Hung, arXiv:2310.14639, 2023"}], "calculated": {"learned potentials": [{"method": "PET-MAD, Reuss's bound at 300 K, on a structure that the potential relaxed and DFT didn't", "program": "the learned potential PET-MAD", "relaxed_again_from": "r²SCAN+rVV10", "calculation": "quasi-harmonic phonons in a learned potential", "values": {"bulk modulus": 38.1}, "details": {"bulk modulus": "and 41.1 at 0 K without vibrations"}, "minus_measured": {"bulk modulus": 1.1}, "vCPU_hours": 0.077, "longest_run": "The learned potential PET-MAD, relaxation, and quasi-harmonic phonons in supercells (5-atom unit cell): 54 s on 4 vCPUs (AMD EPYC)"}, {"method": "PET-OMAD, Reuss's bound at 300 K, on a structure that the potential relaxed and DFT didn't", "program": "the learned potential PET-OMAD", "relaxed_again_from": "r²SCAN+rVV10", "calculation": "quasi-harmonic phonons in a learned potential", "values": {"bulk modulus": 36.4}, "details": {"bulk modulus": "and 38.4 at 0 K without vibrations"}, "minus_measured": {"bulk modulus": -0.6}, "vCPU_hours": 0.064, "longest_run": "The learned potential PET-OMAD, relaxation, and quasi-harmonic phonons in supercells (5-atom unit cell): 48 s on 4 vCPUs (AMD EPYC)"}], "the local density approximation": [{"method": "LDA", "program": "our DFT code", "structure_from": "LDA", "calculation": "small strains", "values": {"bulk modulus": 42.6, "isotropic shear modulus": 17.6, "isotropic Young's modulus": 46.3}, "minus_measured": {"bulk modulus": 5.6, "isotropic shear modulus": 4.2, "isotropic Young's modulus": 10.3}, "vCPU_hours": 0.42, "longest_run": "Our DFT code, LDA relaxation in a fixed cell for the elastic constants (5 atoms, 2,250 k-points, 4 steps): 37 s on 16 vCPUs (Intel Xeon)"}], "GGAs": [{"method": "AM05", "program": "VASP 6.6.1", "structure_from": "AM05", "calculation": "small strains", "values": {"bulk modulus": 39.1, "isotropic shear modulus": 16.3, "isotropic Young's modulus": 42.8}, "minus_measured": {"bulk modulus": 2.1, "isotropic shear modulus": 2.9, "isotropic Young's modulus": 6.8}}, {"method": "PBE", "program": "our DFT code", "structure_from": "PBE", "calculation": "small strains", "values": {"bulk modulus": 36.4, "isotropic shear modulus": 14.3, "isotropic Young's modulus": 38.0}, "minus_measured": {"bulk modulus": -0.6, "isotropic shear modulus": 0.9, "isotropic Young's modulus": 2.0}, "vCPU_hours": 0.44, "longest_run": "Our DFT code, PBE relaxation in a fixed cell for the elastic constants (5 atoms, 2,025 k-points, 4 steps): 32 s on 16 vCPUs (Intel Xeon)"}, {"method": "PBEsol", "program": "our DFT code", "structure_from": "PBEsol", "calculation": "small strains", "values": {"bulk modulus": 39.9, "isotropic shear modulus": 16.4, "isotropic Young's modulus": 43.4}, "minus_measured": {"bulk modulus": 2.9, "isotropic shear modulus": 3.0, "isotropic Young's modulus": 7.4}, "vCPU_hours": 0.56, "longest_run": "Our DFT code, PBEsol relaxation in a fixed cell for the elastic constants (5 atoms, 2,025 k-points, 4 steps): 44 s on 16 vCPUs (Intel Xeon)"}, {"method": "revPBE", "program": "our DFT code", "structure_from": "revPBE", "calculation": "small strains", "values": {"bulk modulus": 34.5, "isotropic shear modulus": 13.4, "isotropic Young's modulus": 35.7}, "minus_measured": {"bulk modulus": -2.5, "isotropic shear modulus": 0.0, "isotropic Young's modulus": -0.3}, "vCPU_hours": 0.76, "longest_run": "Our DFT code, revPBE relaxation in a fixed cell for the elastic constants (5 atoms, 1,764 k-points, 4 steps): 57 s on 16 vCPUs (Intel Xeon)"}, {"method": "RPBE", "program": "our DFT code", "structure_from": "RPBE", "calculation": "small strains", "values": {"bulk modulus": 34.0, "isotropic shear modulus": 13.1, "isotropic Young's modulus": 34.9}, "minus_measured": {"bulk modulus": -3.0, "isotropic shear modulus": -0.3, "isotropic Young's modulus": -1.1}, "vCPU_hours": 0.49, "longest_run": "Our DFT code, RPBE relaxation in a fixed cell for the elastic constants (5 atoms, 1,764 k-points, 4 steps): 33 s on 16 vCPUs (Intel Xeon)"}], "GGAs with dispersion forces": [{"method": "BEEF-vdW", "program": "VASP 6.6.1", "structure_from": "BEEF-vdW", "calculation": "small strains", "values": {"bulk modulus": 33.9, "isotropic shear modulus": 14.7, "isotropic Young's modulus": 38.6}, "minus_measured": {"bulk modulus": -3.1, "isotropic shear modulus": 1.3, "isotropic Young's modulus": 2.6}}, {"method": "optB86b-vdW", "program": "VASP 6.6.1", "structure_from": "optB86b-vdW", "calculation": "small strains", "values": {"bulk modulus": 38.4, "isotropic shear modulus": 16.1, "isotropic Young's modulus": 42.4}, "minus_measured": {"bulk modulus": 1.4, "isotropic shear modulus": 2.7, "isotropic Young's modulus": 6.4}}, {"method": "optB88-vdW", "program": "VASP 6.6.1", "structure_from": "optB88-vdW", "calculation": "small strains", "values": {"bulk modulus": 37.1, "isotropic shear modulus": 14.8, "isotropic Young's modulus": 39.1}, "minus_measured": {"bulk modulus": 0.1, "isotropic shear modulus": 1.4, "isotropic Young's modulus": 3.1}}, {"method": "PBE+D3", "program": "our DFT code", "structure_from": "PBE+D3", "calculation": "small strains", "values": {"bulk modulus": 41.4, "isotropic shear modulus": 18.0, "isotropic Young's modulus": 47.2}, "minus_measured": {"bulk modulus": 4.4, "isotropic shear modulus": 4.6, "isotropic Young's modulus": 11.2}, "vCPU_hours": 0.56, "longest_run": "Our DFT code, PBE+D3 relaxation in a fixed cell for the elastic constants (5 atoms, 2,250 k-points, 3 steps): 40 s on 16 vCPUs (AMD EPYC)"}, {"method": "rev-vdW-DF2", "program": "VASP 6.6.1", "structure_from": "rev-vdW-DF2", "calculation": "small strains", "values": {"bulk modulus": 37.3, "isotropic shear modulus": 15.8, "isotropic Young's modulus": 41.4}, "minus_measured": {"bulk modulus": 0.3, "isotropic shear modulus": 2.4, "isotropic Young's modulus": 5.4}}, {"method": "revPBE+D3", "program": "our DFT code", "structure_from": "revPBE+D3", "calculation": "small strains", "values": {"bulk modulus": 43.5, "isotropic shear modulus": 19.9, "isotropic Young's modulus": 51.7}, "minus_measured": {"bulk modulus": 6.5, "isotropic shear modulus": 6.5, "isotropic Young's modulus": 15.7}, "vCPU_hours": 0.34, "longest_run": "Our DFT code, revPBE+D3 relaxation in a fixed cell for the elastic constants (5 atoms, 2,250 k-points, 3 steps): 32 s on 16 vCPUs (Intel Xeon)"}, {"method": "rVV10", "program": "VASP 6.6.1", "structure_from": "rVV10", "calculation": "small strains", "values": {"bulk modulus": 35.4, "isotropic shear modulus": 12.8, "isotropic Young's modulus": 34.2}, "minus_measured": {"bulk modulus": -1.6, "isotropic shear modulus": -0.6, "isotropic Young's modulus": -1.8}}, {"method": "vdW-DF-cx", "program": "VASP 6.6.1", "structure_from": "vdW-DF-cx", "calculation": "small strains", "values": {"bulk modulus": 39.0, "isotropic shear modulus": 16.6, "isotropic Young's modulus": 43.6}, "minus_measured": {"bulk modulus": 2.0, "isotropic shear modulus": 3.2, "isotropic Young's modulus": 7.6}}, {"method": "vdW-DF3-opt2", "program": "VASP 6.6.1", "structure_from": "vdW-DF3-opt2", "calculation": "small strains", "values": {"bulk modulus": 37.7, "isotropic shear modulus": 16.0, "isotropic Young's modulus": 42.0}, "minus_measured": {"bulk modulus": 0.7, "isotropic shear modulus": 2.6, "isotropic Young's modulus": 6.0}}], "meta-GGAs": [{"method": "LAK", "program": "VASP 6.6.1", "structure_from": "LAK", "calculation": "small strains", "values": {"bulk modulus": 35.2, "isotropic shear modulus": 13.9, "isotropic Young's modulus": 36.8}, "minus_measured": {"bulk modulus": -1.8, "isotropic shear modulus": 0.5, "isotropic Young's modulus": 0.8}}, {"method": "MS2", "program": "VASP 6.6.1", "structure_from": "MS2", "calculation": "small strains", "values": {"bulk modulus": 40.7, "isotropic shear modulus": 16.2, "isotropic Young's modulus": 43.0}, "minus_measured": {"bulk modulus": 3.7, "isotropic shear modulus": 2.8, "isotropic Young's modulus": 7.0}}, {"method": "OFR2", "program": "VASP 6.6.1", "structure_from": "OFR2", "calculation": "small strains", "values": {"bulk modulus": 41.3, "isotropic shear modulus": 17.8, "isotropic Young's modulus": 46.8}, "minus_measured": {"bulk modulus": 4.3, "isotropic shear modulus": 4.4, "isotropic Young's modulus": 10.8}}, {"method": "revTPSS", "program": "VASP 6.6.1", "structure_from": "revTPSS", "calculation": "small strains", "values": {"bulk modulus": 40.1, "isotropic shear modulus": 16.8, "isotropic Young's modulus": 44.1}, "minus_measured": {"bulk modulus": 3.1, "isotropic shear modulus": 3.4, "isotropic Young's modulus": 8.1}}, {"method": "r²SCAN", "program": "our DFT code", "structure_from": "r²SCAN", "calculation": "small strains", "values": {"bulk modulus": 40.8, "isotropic shear modulus": 17.1, "isotropic Young's modulus": 44.9}, "minus_measured": {"bulk modulus": 3.8, "isotropic shear modulus": 3.7, "isotropic Young's modulus": 8.9}, "vCPU_hours": 1.0, "longest_run": "Our DFT code, r²SCAN relaxation in a fixed cell for the elastic constants (5 atoms, 2,025 k-points, 4 steps): 65 s on 16 vCPUs (Intel Xeon)"}, {"method": "r²SCAN", "program": "VASP 6.6.1", "structure_from": "r²SCAN", "calculation": "small strains", "values": {"bulk modulus": 41.3, "isotropic shear modulus": 17.1, "isotropic Young's modulus": 45.1}, "minus_measured": {"bulk modulus": 4.3, "isotropic shear modulus": 3.7, "isotropic Young's modulus": 9.1}}, {"method": "r²SCAN+D3", "program": "our DFT code", "structure_from": "r²SCAN+D3", "calculation": "small strains", "values": {"bulk modulus": 43.2, "isotropic shear modulus": 19.3, "isotropic Young's modulus": 50.3}, "minus_measured": {"bulk modulus": 6.2, "isotropic shear modulus": 5.9, "isotropic Young's modulus": 14.3}, "vCPU_hours": 0.91, "longest_run": "Our DFT code, r²SCAN+D3 relaxation in a fixed cell for the elastic constants (5 atoms, 2,025 k-points, 3 steps): 81 s on 16 vCPUs (Intel Xeon)"}, {"method": "r²SCAN+D4", "program": "our DFT code", "structure_from": "r²SCAN+D4", "calculation": "small strains", "values": {"bulk modulus": 42.1, "isotropic shear modulus": 18.2, "isotropic Young's modulus": 47.8}, "minus_measured": {"bulk modulus": 5.1, "isotropic shear modulus": 4.8, "isotropic Young's modulus": 11.8}, "vCPU_hours": 0.65, "longest_run": "Our DFT code, r²SCAN+D4 relaxation in a fixed cell for the elastic constants (5 atoms, 2,025 k-points, 3 steps): 55 s on 16 vCPUs (Intel Xeon)"}, {"method": "r²SCAN+rVV10", "program": "our DFT code", "structure_from": "r²SCAN+rVV10", "calculation": "small strains", "values": {"bulk modulus": 42.3, "isotropic shear modulus": 18.4, "isotropic Young's modulus": 48.2}, "minus_measured": {"bulk modulus": 5.3, "isotropic shear modulus": 5.0, "isotropic Young's modulus": 12.2}, "vCPU_hours": 1.0, "longest_run": "Our DFT code, r²SCAN+rVV10 relaxation in a fixed cell for the elastic constants (5 atoms, 2,025 k-points, 4 steps): 1.8 min on 16 vCPUs (Intel Xeon)"}, {"method": "r²SCAN+rVV10, Reuss's bound at 300 K", "program": "Our DFT code; the learned potential PET-OMAD; the learned potential PET-MAD; the learned potential PET-OMat", "structure_from": "r²SCAN+rVV10", "calculation": "quasi-harmonic phonons", "notes": ["Learned potentials only chose its wavevectors and screened its stability."], "values": {"bulk modulus": 39.4}, "details": {"bulk modulus": "and 42.2 at 0 K without vibrations"}, "minus_measured": {"bulk modulus": 2.4}, "vCPU_hours": 14, "longest_run": "Our DFT code, r²SCAN+rVV10 single point (20 atoms, 120 k-points): 2.2 min on 16 vCPUs (Intel Xeon)", "notes_on_the_results": {"notes": ["In DFT the crystal is stable at the wavevectors that were calculated, near the volume that zero-point motion gives it. It is stable throughout the zone in the learned potentials PET-OMAD and PET-MAD, on structures that the potentials relaxed and DFT didn't. But in the learned potential PET-OMat, which relaxes the structure in place of DFT, the crystal has an imaginary mode of 12i cm⁻¹ at rest or under a slight strain."]}}, {"method": "SCAN", "program": "VASP 6.6.1", "structure_from": "SCAN", "calculation": "small strains", "values": {"bulk modulus": 40.9, "isotropic shear modulus": 16.8, "isotropic Young's modulus": 44.3}, "minus_measured": {"bulk modulus": 3.9, "isotropic shear modulus": 3.4, "isotropic Young's modulus": 8.3}}], "hybrid functionals": [{"method": "HSE06", "program": "our DFT code", "structure_from": "HSE06", "calculation": "small strains in HSE06", "notes": ["Our DFT code strained the relaxed crystal in HSE06. Its stresses are corrected for a coarse k-mesh by runs of r²SCAN."], "values": {"bulk modulus": 40.8, "isotropic shear modulus": 15.3, "isotropic Young's modulus": 40.8}, "minus_measured": {"bulk modulus": 3.8, "isotropic shear modulus": 1.9, "isotropic Young's modulus": 4.8}, "vCPU_hours": 2.0, "longest_run": "Our DFT code, r²SCAN relaxation in a fixed cell for the elastic constants (5 atoms, 2,025 k-points, 4 steps): 1.9 min on 16 vCPUs (Intel Xeon)"}, {"method": "HSE06+D3", "program": "our DFT code", "structure_from": "HSE06+D3", "calculation": "small strains in HSE06", "notes": ["Our DFT code strained the relaxed crystal in HSE06+D3. Its stresses are corrected for a coarse k-mesh by runs of r²SCAN+rVV10."], "values": {"bulk modulus": 47.7, "isotropic shear modulus": 21.3, "isotropic Young's modulus": 55.5}, "minus_measured": {"bulk modulus": 10.7, "isotropic shear modulus": 7.9, "isotropic Young's modulus": 19.5}, "vCPU_hours": 1.8, "longest_run": "Our DFT code, r²SCAN+rVV10 relaxation in a fixed cell for the elastic constants (5 atoms, 2,250 k-points, 3 steps): 90 s on 16 vCPUs (Intel Xeon)"}, {"method": "HSEsol", "program": "our DFT code", "structure_from": "HSEsol", "calculation": "small strains in a hybrid", "notes": ["Our DFT code strained the relaxed crystal in HSEsol. Its stresses are corrected for a coarse k-mesh by runs of r²SCAN."], "values": {"bulk modulus": 42.9, "isotropic shear modulus": 16.8, "isotropic Young's modulus": 44.5}, "minus_measured": {"bulk modulus": 5.9, "isotropic shear modulus": 3.4, "isotropic Young's modulus": 8.5}, "vCPU_hours": 4.2, "longest_run": "Our DFT code, r²SCAN relaxation in a fixed cell for the elastic constants (5 atoms, 2,250 k-points, 4 steps): 3.0 min on 16 vCPUs (Intel Xeon)"}, {"method": "PBE0", "program": "our DFT code", "structure_from": "PBE0", "calculation": "small strains in a hybrid", "notes": ["Our DFT code strained the relaxed crystal in PBE0. Its stresses are corrected for a coarse k-mesh by runs of r²SCAN."], "values": {"bulk modulus": 41.3, "isotropic shear modulus": 15.6, "isotropic Young's modulus": 41.7}, "minus_measured": {"bulk modulus": 4.3, "isotropic shear modulus": 2.2, "isotropic Young's modulus": 5.7}, "vCPU_hours": 2.2, "longest_run": "Our DFT code, r²SCAN relaxation in a fixed cell for the elastic constants (5 atoms, 2,025 k-points, 4 steps): 1.9 min on 16 vCPUs (Intel Xeon)"}, {"method": "r²SCAN0", "program": "our DFT code", "structure_from": "r²SCAN0", "calculation": "small strains in a hybrid", "notes": ["Our DFT code strained the relaxed crystal in r²SCAN0. Its stresses are corrected for a coarse k-mesh by runs of r²SCAN."], "values": {"bulk modulus": 43.5, "isotropic shear modulus": 17.2, "isotropic Young's modulus": 45.6}, "minus_measured": {"bulk modulus": 6.5, "isotropic shear modulus": 3.8, "isotropic Young's modulus": 9.6}, "vCPU_hours": 2.5, "longest_run": "Our DFT code, r²SCAN relaxation in a fixed cell for the elastic constants (5 atoms, 2,025 k-points, 5 steps): 2.4 min on 16 vCPUs (Intel Xeon)"}, {"method": "r²SCANh", "program": "our DFT code", "structure_from": "r²SCANh", "calculation": "small strains in a hybrid", "notes": ["Our DFT code strained the relaxed crystal in r²SCANh. Its stresses are corrected for a coarse k-mesh by runs of r²SCAN."], "values": {"bulk modulus": 41.9, "isotropic shear modulus": 16.8, "isotropic Young's modulus": 44.4}, "minus_measured": {"bulk modulus": 4.9, "isotropic shear modulus": 3.4, "isotropic Young's modulus": 8.4}, "vCPU_hours": 2.0, "longest_run": "Our DFT code, r²SCAN relaxation in a fixed cell for the elastic constants (5 atoms, 2,025 k-points, 4 steps): 92 s on 16 vCPUs (Intel Xeon)"}], "the RPA": [{"method": "RPA", "program": "our DFT code", "structure_from": "r²SCAN+rVV10", "calculation": "the RPA on the bulk modulus", "uncertainty_of_the_calculation": {"bulk modulus": 2.0}, "values": {"bulk modulus": 44.1}, "minus_measured": {"bulk modulus": 7.1}, "vCPU_hours": 121, "longest_run": "Our DFT code, RPA@r²SCAN total energy at reduced cutoffs with its ground state (5 atoms, 75 k-points, 313 empty bands, 200 eV response cutoff): 37 min on 32 vCPUs (AMD EPYC)"}]}, "without_a_value": [{"methods": ["AFQMC on the volume"], "why": "It gave no result. Starting from PBEsol's orbitals, Hartree–Fock gives it a gap of only 1.6 eV on one k-mesh, and this set-up takes the RPA on its orbitals only from a gap of 2 eV."}, {"methods": ["small strains, on BLYP in our DFT code"], "why": "It ran, and gave no value of this that we count. Its report says: Hill's mean would give a bulk modulus of 30.9 GPa and a shear modulus of 6.3 GPa. Those may be far off, and don't count as results, since a strain in the proportions ε₁ = 0.3, ε₂ = −0.3, ε₄ = 1 costs too little to tell whether the crystal is mechanically stable."}, {"methods": ["small strains, on vdW-DF2 in VASP", "small strains in a hybrid, on B3LYP in our DFT code"], "why": "It ran, and gave no value of this that we count. Its report says: The crystal is mechanically unstable, and has no moduli: a strain in the proportions ε₁ = 0.3, ε₂ = −0.3, ε₄ = 1 lowers its energy. That strain's stiffness is so near zero that a small error could reverse this."}, {"methods": ["quasi-harmonic phonons (functional: PBEsol)"], "why": "It ran, and gave no value of this that we count."}, {"methods": ["quasi-harmonic phonons in a learned potential (potential: PET-OMat)"], "why": "It ran, and gave no value of this that we count. Its report says: Thermal expansion, quasi-harmonic to first order, in the learned potential PET-OMat, which learned PBE: not settled, since on a structure that the potential relaxed and DFT didn't, the crystal's phonons, averaged over its pulls and pushes, have an imaginary mode of 10i cm⁻¹ at q = (0.47, 0, 0.38), which has 85% of its kinetic energy on Bi. It may be unstable, or turn so under a slight strain, but a potential can also invent such a mode."}]}